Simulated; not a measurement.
{"formula": "ScFe2", "space_group": "P6_3/mmc", "property": "magnetic order and moments", "units": {"net spin moment": "μB per formula unit"}, "notes": ["A real order can be non-collinear, or repeat over a longer distance than any of the few arrangements that are calculated.", "A measured moment includes the orbital part, which a calculation without spin–orbit coupling leaves out.", "A ground state's magnetic order is among collinear orders.", "A ground state's net spin moment is of the spins alone.", "A hybrid's magnetic order is among a few collinear orders from r²SCAN's search.", "Where a quantity has two measured values, the differences are from the first that is of the same thing as the calculation.", "The starting structure is a calculated one from the Materials Project, with 12 atoms in the primitive cell.", "Each ground state has the lowest of a few collinear magnetic orders, which needn't be the real crystal's.", "A method without structure_from relaxed the crystal itself. Its time sums all of its runs on this crystal, with any search of magnetic orders. A method with structure_from starts from that ground state, whose runs its time leaves out, and so does one with relaxed_again_from, which then relaxes the crystal by its own method. Runs on elements and free atoms, which many crystals share, are mostly left out too. Machines differ, so like runs' times can differ severalfold. K-points are counted before symmetry."], "measured": [{"quantity": "magnetic order", "value": "ferromagnetic", "conditions": "at 4.2 K, by magnetometry", "source": "Sankar and Wallace, AIP Conference Proceedings, 1976"}, {"quantity": "net moment", "value": 2.9, "conditions": "at 4.2 K, by magnetometry", "source": "Sankar and Wallace, AIP Conference Proceedings, 1976"}, {"quantity": "net moment", "value": 2.32, "conditions": "at 4 K, from magnetisation isotherms, on a powder", "source": "El Bidaoui et al., Journal of Alloys and Compounds, 2024"}], "calculated": {"the local density approximation": [{"method": "LDA", "program": "our DFT code", "values": {"magnetic order": "ferromagnetic", "net spin moment": 1.86}, "minus_measured": {"net spin moment": -1.04}, "vCPU_hours": 7.9, "longest_run": "Our DFT code, LDA single point (24 atoms, 160 k-points, spin-polarised, light settings): 6.0 min on 16 vCPUs (AMD EPYC)"}], "GGAs": [{"method": "AM05", "program": "VASP 6.6.1", "values": {"magnetic order": "ferromagnetic", "net spin moment": 2.35}, "minus_measured": {"net spin moment": -0.55}}, {"method": "BLYP", "program": "our DFT code", "values": {"magnetic order": "ferromagnetic", "net spin moment": 2.71}, "minus_measured": {"net spin moment": -0.19}, "vCPU_hours": 6.0, "longest_run": "Our DFT code, BLYP single point (12 atoms, 245 k-points, spin-polarised, light settings): 5.8 min on 16 vCPUs (Intel Xeon)"}, {"method": "PBE", "program": "VASP 6.6.1", "values": {"magnetic order": "ferromagnetic", "net spin moment": 2.65}, "minus_measured": {"net spin moment": -0.25}}, {"method": "PBE", "program": "our DFT code", "values": {"magnetic order": "ferromagnetic", "net spin moment": 2.66}, "minus_measured": {"net spin moment": -0.24}, "vCPU_hours": 4.2, "longest_run": "Our DFT code, PBE single point (12 atoms, 245 k-points, spin-polarised, light settings): 4.2 min on 16 vCPUs (AMD EPYC)"}, {"method": "PBEsol", "program": "our DFT code", "values": {"magnetic order": "ferromagnetic", "net spin moment": 2.36}, "minus_measured": {"net spin moment": -0.54}, "vCPU_hours": 9.8, "longest_run": "Our DFT code, PBEsol single point (24 atoms, 160 k-points, spin-polarised, light settings): 16 min on 16 vCPUs (Intel Xeon)"}, {"method": "PBEsol", "program": "VASP 6.6.1", "values": {"magnetic order": "ferromagnetic", "net spin moment": 2.34}, "minus_measured": {"net spin moment": -0.56}}, {"method": "revPBE", "program": "our DFT code", "values": {"magnetic order": "ferromagnetic", "net spin moment": 2.88}, "minus_measured": {"net spin moment": -0.02}, "vCPU_hours": 7.8, "longest_run": "Our DFT code, revPBE single point (24 atoms, 120 k-points, spin-polarised, light settings): 5.0 min on 16 vCPUs (AMD EPYC)"}, {"method": "RPBE", "program": "our DFT code", "values": {"magnetic order": "ferromagnetic", "net spin moment": 2.97}, "minus_measured": {"net spin moment": 0.07}, "vCPU_hours": 7.9, "longest_run": "Our DFT code, RPBE single point (24 atoms, 120 k-points, spin-polarised, light settings): 9.2 min on 16 vCPUs (AMD EPYC)"}], "GGAs with dispersion forces": [{"method": "BEEF-vdW", "program": "VASP 6.6.1", "values": {"magnetic order": "ferrimagnetic", "net spin moment": 3.09}, "minus_measured": {"net spin moment": 0.19}}, {"method": "optB86b-vdW", "program": "VASP 6.6.1", "values": {"magnetic order": "ferromagnetic", "net spin moment": 2.51}, "minus_measured": {"net spin moment": -0.39}}, {"method": "optB88-vdW", "program": "VASP 6.6.1", "values": {"magnetic order": "ferromagnetic", "net spin moment": 2.53}, "minus_measured": {"net spin moment": -0.37}}, {"method": "PBE+D3", "program": "our DFT code", "values": {"magnetic order": "ferromagnetic", "net spin moment": 2.48}, "minus_measured": {"net spin moment": -0.42}, "vCPU_hours": 7.4, "longest_run": "Our DFT code, PBE+D3 single point (24 atoms, 160 k-points, spin-polarised, light settings): 6.5 min on 16 vCPUs (AMD EPYC)"}, {"method": "rev-vdW-DF2", "program": "VASP 6.6.1", "values": {"magnetic order": "ferromagnetic", "net spin moment": 2.49}, "minus_measured": {"net spin moment": -0.41}}, {"method": "revPBE+D3", "program": "our DFT code", "values": {"magnetic order": "ferromagnetic", "net spin moment": 2.52}, "minus_measured": {"net spin moment": -0.38}, "vCPU_hours": 9.5, "longest_run": "Our DFT code, revPBE+D3 single point (24 atoms, 160 k-points, spin-polarised, light settings): 7.2 min on 16 vCPUs (Intel Xeon)"}, {"method": "rVV10", "program": "VASP 6.6.1", "values": {"magnetic order": "ferromagnetic", "net spin moment": 2.51}, "minus_measured": {"net spin moment": -0.39}}, {"method": "vdW-DF-cx", "program": "VASP 6.6.1", "values": {"magnetic order": "ferromagnetic", "net spin moment": 2.46}, "minus_measured": {"net spin moment": -0.44}}, {"method": "vdW-DF2", "program": "VASP 6.6.1", "values": {"magnetic order": "ferromagnetic", "net spin moment": 2.73}, "minus_measured": {"net spin moment": -0.17}}, {"method": "vdW-DF3-opt2", "program": "VASP 6.6.1", "values": {"magnetic order": "ferromagnetic", "net spin moment": 2.45}, "minus_measured": {"net spin moment": -0.45}}], "meta-GGAs": [{"method": "LAK", "program": "VASP 6.6.1", "values": {"magnetic order": "ferrimagnetic", "net spin moment": 3.68}, "minus_measured": {"net spin moment": 0.78}}, {"method": "MS2", "program": "VASP 6.6.1", "notes": ["In our tests on magnetic metals, MS2's runs in VASP on one structure settled in states up to 0.17 eV per atom apart."], "values": {"magnetic order": "ferromagnetic", "net spin moment": 2.98}, "minus_measured": {"net spin moment": 0.08}}, {"method": "revTPSS", "program": "VASP 6.6.1", "values": {"magnetic order": "ferromagnetic", "net spin moment": 2.68}, "minus_measured": {"net spin moment": -0.22}}, {"method": "r²SCAN", "program": "our DFT code", "notes": ["In our tests r²SCAN made most magnetic metals' net moments too large, a few by over half. A weak moment can be several times too large, and even a large one may not be real."], "values": {"magnetic order": "ferrimagnetic", "net spin moment": 3.43}, "minus_measured": {"net spin moment": 0.53}, "vCPU_hours": 2.2, "longest_run": "Our DFT code, r²SCAN single point (12 atoms, 245 k-points, spin-polarised, light settings): 80 s on 4 vCPUs (AMD EPYC)"}, {"method": "r²SCAN", "program": "VASP 6.6.1", "notes": ["In our tests r²SCAN made most magnetic metals' net moments too large, a few by over half. A weak moment can be several times too large, and even a large one may not be real."], "values": {"magnetic order": "ferrimagnetic", "net spin moment": 3.42}, "minus_measured": {"net spin moment": 0.52}}, {"method": "r²SCAN", "program": "ABINIT 10.8.3", "notes": ["In our tests r²SCAN made most magnetic metals' net moments too large, a few by over half. A weak moment can be several times too large, and even a large one may not be real."], "values": {"magnetic order": "ferrimagnetic", "net spin moment": 3.43}, "minus_measured": {"net spin moment": 0.53}}, {"method": "r²SCAN+D3", "program": "our DFT code", "notes": ["In our tests, without D3, r²SCAN made most magnetic metals' net moments too large, a few by over half. A weak moment can be several times too large, and even a large one may not be real."], "values": {"magnetic order": "ferrimagnetic", "net spin moment": 3.38}, "minus_measured": {"net spin moment": 0.48}, "vCPU_hours": 2.2, "longest_run": "Our DFT code, r²SCAN+D3 single point (24 atoms, 120 k-points, spin-polarised, light settings): 83 s on 16 vCPUs (Intel Xeon)"}, {"method": "r²SCAN+D4", "program": "our DFT code", "notes": ["In our tests, without D4, r²SCAN made most magnetic metals' net moments too large, a few by over half. A weak moment can be several times too large, and even a large one may not be real."], "values": {"magnetic order": "ferrimagnetic", "net spin moment": 3.4}, "minus_measured": {"net spin moment": 0.5}, "vCPU_hours": 2.2, "longest_run": "Our DFT code, r²SCAN+D4 single point (24 atoms, 120 k-points, spin-polarised, light settings): 87 s on 16 vCPUs (Intel Xeon)"}, {"method": "r²SCAN+rVV10", "program": "our DFT code", "notes": ["In our tests, without rVV10, r²SCAN made most magnetic metals' net moments too large, a few by over half. A weak moment can be several times too large, and even a large one may not be real."], "values": {"magnetic order": "ferrimagnetic", "net spin moment": 3.39}, "minus_measured": {"net spin moment": 0.49}, "vCPU_hours": 1.9, "longest_run": "Our DFT code, r²SCAN+rVV10 relaxation (24 atoms, 128 k-points, spin-polarised, 7 steps): 98 s on 16 vCPUs (AMD EPYC)"}], "hybrid functionals": [{"method": "B3LYP", "program": "our DFT code", "qualified_as": {"magnetic order": "its energy against the other sort of order wasn't established"}, "values": {"magnetic order": "ferrimagnetic", "net spin moment": 3.9}, "minus_measured": {"net spin moment": 1.0}, "vCPU_hours": 75, "longest_run": "Our DFT code, B3LYP relaxation (24 atoms, 54 k-points, spin-polarised, 6 steps): 61 min on 32 vCPUs (AMD EPYC)"}, {"method": "HSE06", "program": "our DFT code", "notes": ["In a magnetic alloy or element, HSE06 has several states of the d orbitals, and one of lower symmetry may lie below this one. In our tests in HSE06 one did in four of eight such metals, by 0.04 to 0.21 eV per atom. Opposed spins can themselves lower the symmetry and reach such a state, so the difference between the two orders may be off by as much."], "values": {"magnetic order": "ferrimagnetic", "net spin moment": 4.17}, "minus_measured": {"net spin moment": 1.27}, "vCPU_hours": 48, "longest_run": "Our DFT code, HSE06 relaxation (24 atoms, 54 k-points, spin-polarised, 6 steps): 46 min on 32 vCPUs (AMD EPYC)"}, {"method": "HSE06+D3", "program": "our DFT code", "notes": ["In a magnetic alloy or element, HSE06+D3 has several states of the d orbitals, and one of lower symmetry may lie below this one. In our tests in HSE06 one did in four of eight such metals, by 0.04 to 0.21 eV per atom. Opposed spins can themselves lower the symmetry and reach such a state, so the difference between the two orders may be off by as much."], "values": {"magnetic order": "ferrimagnetic", "net spin moment": 3.95}, "minus_measured": {"net spin moment": 1.05}, "vCPU_hours": 33, "longest_run": "Our DFT code, HSE06+D3 relaxation (24 atoms, 54 k-points, spin-polarised, 6 steps): 25 min on 32 vCPUs (AMD EPYC)"}, {"method": "HSEsol", "program": "our DFT code", "qualified_as": {"magnetic order": "its energy against the other sort of order wasn't established"}, "values": {"magnetic order": "ferrimagnetic", "net spin moment": 4.01}, "minus_measured": {"net spin moment": 1.11}, "vCPU_hours": 36, "longest_run": "Our DFT code, HSEsol relaxation (24 atoms, 54 k-points, spin-polarised, 7 steps): 30 min on 32 vCPUs (AMD EPYC)"}, {"method": "PBE0", "program": "our DFT code", "notes": ["In a magnetic alloy or element, PBE0 has several states of the d orbitals, and one of lower symmetry may lie below this one. In our tests in HSE06 one did in four of eight such metals, by 0.04 to 0.21 eV per atom. Opposed spins can themselves lower the symmetry and reach such a state, so the difference between the two orders may be off by as much."], "values": {"magnetic order": "ferrimagnetic", "net spin moment": 3.94}, "minus_measured": {"net spin moment": 1.04}, "vCPU_hours": 77, "longest_run": "Our DFT code, PBE0 relaxation (24 atoms, 54 k-points, spin-polarised, 5 steps): 63 min on 32 vCPUs (Intel Xeon)"}, {"method": "r²SCAN0", "program": "our DFT code", "qualified_as": {"magnetic order": "its energy against the other sort of order wasn't established"}, "values": {"magnetic order": "ferrimagnetic", "net spin moment": 4.05}, "minus_measured": {"net spin moment": 1.15}, "vCPU_hours": 106, "longest_run": "Our DFT code, r²SCAN0 relaxation (24 atoms, 54 k-points, spin-polarised, 9 steps): 1.9 h on 32 vCPUs (AMD EPYC)"}, {"method": "r²SCANh", "program": "our DFT code", "qualified_as": {"magnetic order": "its energy against the other sort of order wasn't established"}, "values": {"magnetic order": "ferrimagnetic", "net spin moment": 3.84}, "minus_measured": {"net spin moment": 0.94}, "vCPU_hours": 51, "longest_run": "Our DFT code, r²SCANh relaxation (24 atoms, 54 k-points, spin-polarised, 6 steps): 47 min on 32 vCPUs (Intel Xeon)"}]}, "without_a_value": [{"methods": ["PBE+U in our DFT code"], "why": "Our set-up doesn't run it: PBE+U's Hubbard U and elements' energies were fitted to oxides, and don't hold in an alloy."}, {"methods": ["SCAN in VASP"], "why": "Our set-up doesn't run it."}, {"methods": ["r²SCAN-L in VASP"], "why": "Our set-up doesn't run it."}, {"methods": ["OFR2 in VASP"], "why": "Our set-up doesn't run it."}]}